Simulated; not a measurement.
{"formula": "Pd2HfAl", "space_group": "Fm-3m", "property": "sound and Debye temperature", "units": {"Debye temperature": "K"}, "notes": ["The starting structure is a calculated one from the Materials Project, with 4 atoms in the primitive cell.", "A method without structure_from relaxed the crystal itself. Its time sums all of its runs on this crystal, with any search of magnetic orders. A method with structure_from starts from that ground state, whose runs its time leaves out, and so does one with relaxed_again_from, which then relaxes the crystal by its own method. Runs on elements and free atoms, which many crystals share, are mostly left out too. Machines differ, so like runs' times can differ severalfold. K-points are counted before symmetry."], "measured": [{"quantity": "Debye temperature", "value": 177, "conditions": "from the heat capacity, on a polycrystal", "source": "Wiendlocha et al., arXiv:1412.7362, 2014"}], "calculated": {"the local density approximation": [{"method": "LDA, from the elastic constants", "program": "our DFT code", "structure_from": "LDA", "calculation": "Christoffel's equation for sound", "values": {"Debye temperature": 173}, "minus_measured": {"Debye temperature": -4}, "vCPU_hours": 0.4, "longest_run": "Our DFT code, LDA relaxation in a fixed cell for the elastic constants (4 atoms, 17×17×17 k-mesh, 5 steps): 47 s on 16 vCPUs (AMD EPYC)"}], "GGAs": [{"method": "AM05, from the elastic constants", "program": "VASP 6.6.1", "structure_from": "AM05", "calculation": "Christoffel's equation for sound", "values": {"Debye temperature": 204}, "minus_measured": {"Debye temperature": 27}}, {"method": "PBE, from the elastic constants", "program": "our DFT code", "structure_from": "PBE", "calculation": "Christoffel's equation for sound", "values": {"Debye temperature": 177}, "minus_measured": {"Debye temperature": 0}, "vCPU_hours": 0.39, "longest_run": "Our DFT code, PBE relaxation in a fixed cell for the elastic constants (4 atoms, 16×16×16 k-mesh, 5 steps): 50 s on 16 vCPUs (AMD EPYC)"}, {"method": "PBEsol, from the elastic constants", "program": "our DFT code", "structure_from": "PBEsol", "calculation": "Christoffel's equation for sound", "values": {"Debye temperature": 186}, "minus_measured": {"Debye temperature": 9}, "vCPU_hours": 0.38, "longest_run": "Our DFT code, PBEsol relaxation in a fixed cell for the elastic constants (4 atoms, 17×17×17 k-mesh, 5 steps): 63 s on 16 vCPUs (AMD EPYC)"}, {"method": "revPBE, from the elastic constants", "program": "our DFT code", "structure_from": "revPBE", "calculation": "Christoffel's equation for sound", "values": {"Debye temperature": 178}, "minus_measured": {"Debye temperature": 1}, "vCPU_hours": 0.32, "longest_run": "Our DFT code, revPBE relaxation in a fixed cell for the elastic constants (4 atoms, 16×16×16 k-mesh, 5 steps): 55 s on 16 vCPUs (AMD EPYC)"}, {"method": "RPBE, from the elastic constants", "program": "our DFT code", "structure_from": "RPBE", "calculation": "Christoffel's equation for sound", "values": {"Debye temperature": 178}, "minus_measured": {"Debye temperature": 1}, "vCPU_hours": 0.17, "longest_run": "Our DFT code, RPBE relaxation in a fixed cell for the elastic constants (4 atoms, 16×16×16 k-mesh, 5 steps): 19 s on 16 vCPUs (AMD EPYC)"}], "GGAs with dispersion forces": [{"method": "BEEF-vdW, from the elastic constants", "program": "VASP 6.6.1", "structure_from": "BEEF-vdW", "calculation": "Christoffel's equation for sound", "values": {"Debye temperature": 198}, "minus_measured": {"Debye temperature": 21}}, {"method": "optB86b-vdW, from the elastic constants", "program": "VASP 6.6.1", "structure_from": "optB86b-vdW", "calculation": "Christoffel's equation for sound", "values": {"Debye temperature": 184}, "minus_measured": {"Debye temperature": 7}}, {"method": "optB88-vdW, from the elastic constants", "program": "VASP 6.6.1", "structure_from": "optB88-vdW", "calculation": "Christoffel's equation for sound", "values": {"Debye temperature": 160}, "minus_measured": {"Debye temperature": -17}}, {"method": "PBE+D3, from the elastic constants", "program": "our DFT code", "structure_from": "PBE+D3", "calculation": "Christoffel's equation for sound", "values": {"Debye temperature": 196}, "minus_measured": {"Debye temperature": 19}, "vCPU_hours": 0.2, "longest_run": "Our DFT code, PBE+D3 relaxation in a fixed cell for the elastic constants (4 atoms, 17×17×17 k-mesh, 5 steps): 23 s on 16 vCPUs (AMD EPYC)"}, {"method": "rev-vdW-DF2, from the elastic constants", "program": "VASP 6.6.1", "structure_from": "rev-vdW-DF2", "calculation": "Christoffel's equation for sound", "values": {"Debye temperature": 180}, "minus_measured": {"Debye temperature": 3}}, {"method": "revPBE+D3, from the elastic constants", "program": "our DFT code", "structure_from": "revPBE+D3", "calculation": "Christoffel's equation for sound", "values": {"Debye temperature": 212}, "minus_measured": {"Debye temperature": 35}, "vCPU_hours": 0.33, "longest_run": "Our DFT code, revPBE+D3 relaxation in a fixed cell for the elastic constants (4 atoms, 17×17×17 k-mesh, 5 steps): 42 s on 16 vCPUs (Intel Xeon)"}, {"method": "rVV10, from the elastic constants", "program": "VASP 6.6.1", "structure_from": "rVV10", "calculation": "Christoffel's equation for sound", "values": {"Debye temperature": 190}, "minus_measured": {"Debye temperature": 13}}, {"method": "vdW-DF-cx, from the elastic constants", "program": "VASP 6.6.1", "structure_from": "vdW-DF-cx", "calculation": "Christoffel's equation for sound", "values": {"Debye temperature": 193}, "minus_measured": {"Debye temperature": 16}}, {"method": "vdW-DF2, from the elastic constants", "program": "VASP 6.6.1", "structure_from": "vdW-DF2", "calculation": "Christoffel's equation for sound", "values": {"Debye temperature": 141}, "minus_measured": {"Debye temperature": -36}}, {"method": "vdW-DF3-opt2, from the elastic constants", "program": "VASP 6.6.1", "structure_from": "vdW-DF3-opt2", "calculation": "Christoffel's equation for sound", "values": {"Debye temperature": 179}, "minus_measured": {"Debye temperature": 2}}], "meta-GGAs": [{"method": "LAK, from the elastic constants", "program": "VASP 6.6.1", "structure_from": "LAK", "calculation": "Christoffel's equation for sound", "values": {"Debye temperature": 203}, "minus_measured": {"Debye temperature": 26}}, {"method": "MS2, from the elastic constants", "program": "VASP 6.6.1", "structure_from": "MS2", "calculation": "Christoffel's equation for sound", "values": {"Debye temperature": 205}, "minus_measured": {"Debye temperature": 28}}, {"method": "OFR2, from the elastic constants", "program": "VASP 6.6.1", "structure_from": "OFR2", "calculation": "Christoffel's equation for sound", "values": {"Debye temperature": 187}, "minus_measured": {"Debye temperature": 10}}, {"method": "revTPSS, from the elastic constants", "program": "VASP 6.6.1", "structure_from": "revTPSS", "calculation": "Christoffel's equation for sound", "values": {"Debye temperature": 210}, "minus_measured": {"Debye temperature": 33}}, {"method": "r²SCAN+D3, from the elastic constants", "program": "our DFT code", "structure_from": "r²SCAN+D3", "calculation": "Christoffel's equation for sound", "values": {"Debye temperature": 202}, "minus_measured": {"Debye temperature": 25}, "vCPU_hours": 0.56, "longest_run": "Our DFT code, r²SCAN+D3 relaxation in a fixed cell for the elastic constants (4 atoms, 17×17×17 k-mesh, 5 steps): 90 s on 16 vCPUs (Intel Xeon)"}, {"method": "r²SCAN+D4, from the elastic constants", "program": "our DFT code", "structure_from": "r²SCAN+D4", "calculation": "Christoffel's equation for sound", "values": {"Debye temperature": 198}, "minus_measured": {"Debye temperature": 21}, "vCPU_hours": 0.68, "longest_run": "Our DFT code, r²SCAN+D4 relaxation in a fixed cell for the elastic constants (4 atoms, 16×16×16 k-mesh, 5 steps): 78 s on 16 vCPUs (AMD EPYC)"}, {"method": "r²SCAN+rVV10, from the elastic constants", "program": "our DFT code", "structure_from": "r²SCAN+rVV10", "calculation": "Christoffel's equation for sound", "values": {"Debye temperature": 201}, "minus_measured": {"Debye temperature": 24}, "vCPU_hours": 0.47, "longest_run": "Our DFT code, r²SCAN+rVV10 relaxation in a fixed cell for the elastic constants (4 atoms, 16×16×16 k-mesh, 5 steps): 55 s on 16 vCPUs (AMD EPYC)"}, {"method": "r²SCAN, from the elastic constants", "program": "our DFT code", "structure_from": "r²SCAN", "calculation": "Christoffel's equation for sound", "values": {"Debye temperature": 194}, "minus_measured": {"Debye temperature": 17}, "vCPU_hours": 0.54, "longest_run": "Our DFT code, r²SCAN relaxation in a fixed cell for the elastic constants (4 atoms, 16×16×16 k-mesh, 5 steps): 64 s on 16 vCPUs (AMD EPYC)"}, {"method": "r²SCAN, from the elastic constants", "program": "VASP 6.6.1", "structure_from": "r²SCAN", "calculation": "Christoffel's equation for sound", "values": {"Debye temperature": 197}, "minus_measured": {"Debye temperature": 20}}], "hybrid functionals": [{"method": "HSE06+D3, from the polycrystal's moduli", "program": "our DFT code", "structure_from": "HSE06+D3", "calculation": "small strains in HSE06", "notes": ["Our DFT code strained the relaxed crystal in HSE06+D3. Its stresses are corrected for a coarse k-mesh by runs of r²SCAN+rVV10.", "Those differ slightly, which adds to the error of any difference between the runs, and can by itself fail a check."], "values": {"Debye temperature": 203}, "minus_measured": {"Debye temperature": 26}, "vCPU_hours": 1.9, "longest_run": "Our DFT code, HSE06+D3 relaxation in a fixed cell for the elastic constants (4 atoms, 7×7×7 k-mesh, 4 steps): 1.9 min on 16 vCPUs (AMD EPYC)", "notes_on_the_results": {"notes": ["With 512 k-points on the coarse mesh in place of 343, the bulk and shear moduli are 185 and 25.9 GPa, and single strains' stiffnesses move by up to 10%."]}}]}, "without_a_value": [{"methods": ["Christoffel's equation for sound, on SCAN in VASP"], "why": "It ran, and gave no value of this that we count. Its report says: Sound, from the elastic constants by VASP's SCAN: not settled. Two cells with opposite strains lie on average 1.13 meV per atom lower than they would if their stress were linear in the strain, so the stresses give no reliable elastic constants. That happens where a strain of that size tips the atoms towards another arrangement."}, {"methods": ["small strains in HSE06, on HSE06 in our DFT code"], "why": "It ran, and gave no value of this that we count. Its report says: There are no elastic constants in HSE06. A strained cell's energy doesn't fit a stress that is linear in the strain, as happens near an instability. That was in r²SCAN at HSE06's lattice, where the cells are first relaxed, so none was run in HSE06."}, {"methods": ["small strains in a hybrid, on HSEsol in our DFT code"], "why": "It ran, and gave no value of this that we count. Its report says: There are no elastic constants in HSEsol. A strained cell's energy doesn't fit a stress that is linear in the strain, as happens near an instability. That was in r²SCAN at HSEsol's lattice, where the cells are first relaxed, so none was run in HSEsol."}, {"methods": ["small strains in a hybrid, on PBE0 in our DFT code"], "why": "It ran, and gave no value of this that we count. Its report says: There are no elastic constants in PBE0. A strained cell's energy doesn't fit a stress that is linear in the strain, as happens near an instability. That was in r²SCAN at PBE0's lattice, where the cells are first relaxed, so none was run in PBE0."}, {"methods": ["small strains in a hybrid, on B3LYP in our DFT code"], "why": "It ran, and gave no value of this that we count. Its report says: There are no elastic constants in B3LYP. A strained cell's energy doesn't fit a stress that is linear in the strain, as happens near an instability. That was in r²SCAN at B3LYP's lattice, where the cells are first relaxed, so none was run in B3LYP."}, {"methods": ["small strains in a hybrid, on r²SCANh in our DFT code"], "why": "It ran, and gave no value of this that we count. Its report says: There are no elastic constants in r²SCANh. A strained cell's energy doesn't fit a stress that is linear in the strain, as happens near an instability. That was in r²SCAN at r²SCANh's lattice, where the cells are first relaxed, so none was run in r²SCANh."}, {"methods": ["small strains in a hybrid, on r²SCAN0 in our DFT code"], "why": "It ran, and gave no value of this that we count. Its report says: There are no elastic constants in r²SCAN0. A strained cell's energy doesn't fit a stress that is linear in the strain, as happens near an instability. That was in r²SCAN at r²SCAN0's lattice, where the cells are first relaxed, so none was run in r²SCAN0."}, {"methods": ["Christoffel's equation for sound, on BLYP in our DFT code"], "why": "It ran, and gave no value of this that we count. Its report says: Sound, from the elastic constants by our DFT code's BLYP: not settled. Two cells with opposite strains lie on average 0.96 meV per atom lower than they would if their stress were linear in the strain, so the stresses give no reliable elastic constants. That happens where a strain of that size tips the atoms towards another arrangement."}]}